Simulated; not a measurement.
{"formula": "LiOH", "space_group": "P4/nmm", "property": "cell", "units": {"volume": "Å³ per atom", "a": "Å", "c": "Å"}, "notes": ["The measured volume is a single paper's, mostly at room temperature, and other papers' can differ from it by 1 or 2%.", "A calculated cell leaves out zero-point and thermal expansion, unless its method names them.", "The starting structure is a measured one from the Crystallography Open Database, with 6 atoms in the primitive cell.", "A method without structure_from relaxed the crystal itself. Its time sums all of its runs on this crystal, with any search of magnetic orders. A method with structure_from starts from that ground state, whose runs its time leaves out, and so does one with relaxed_again_from, which then relaxes the crystal by its own method. Runs on elements and free atoms, which many crystals share, are mostly left out too. Machines differ, so like runs' times can differ severalfold. K-points are counted before symmetry."], "notes_on_several_methods": [{"methods": ["MACE-MPA-0 (a learned potential that was trained on PBE), at its own relaxed structure and not DFT's", "PET-MAD (a learned potential that was trained on r²SCAN), at its own relaxed structure and not DFT's", "PET-OMat (a learned potential that was trained on PBE), at its own relaxed structure and not DFT's", "PET-OMATPES (a learned potential that was trained on r²SCAN), at its own relaxed structure and not DFT's"], "note": "If its parts are held together only weakly, the volume can be far off, since the energy then changes little with the gaps between them and no potential has dispersion."}], "measured": [{"quantity": "volume", "value": 9.08, "conditions": "at an unlisted temperature", "source": "Wyckoff, Crystal Structures, volume 1, 1963; COD 9008958"}, {"quantity": "a", "value": 3.546, "conditions": "at an unlisted temperature", "source": "Wyckoff, Crystal Structures, volume 1, 1963; COD 9008958"}, {"quantity": "c", "value": 4.334, "conditions": "at an unlisted temperature", "source": "Wyckoff, Crystal Structures, volume 1, 1963; COD 9008958"}], "calculated": {"learned potentials": [{"method": "MACE-MPA-0 (a learned potential that was trained on PBE), at its own relaxed structure and not DFT's", "program": "UPET 0.3.1; MACE 0.3.16; ASE 3.30", "calculation": "a look by learned potentials", "values": {"volume": 10.78}, "minus_measured": {"volume": 1.7}, "vCPU_hours": 0.54, "longest_run": "The learned potentials MACE-MPA-0, PET-MAD, PET-OMat and PET-OMATPES, relaxation in each (24 atoms): 55 s on 4 vCPUs (AMD EPYC)", "time_is_shared_with": ["PET-MAD", "PET-OMATPES", "PET-OMat"]}, {"method": "PET-MAD (a learned potential that was trained on r²SCAN), at its own relaxed structure and not DFT's", "program": "UPET 0.3.1; MACE 0.3.16; ASE 3.30", "calculation": "a look by learned potentials", "values": {"volume": 8.62}, "minus_measured": {"volume": -0.46}, "vCPU_hours": 0.54, "longest_run": "The learned potentials MACE-MPA-0, PET-MAD, PET-OMat and PET-OMATPES, relaxation in each (24 atoms): 55 s on 4 vCPUs (AMD EPYC)", "time_is_shared_with": ["PET-OMATPES", "PET-OMat", "MACE-MPA-0"]}, {"method": "PET-OMat (a learned potential that was trained on PBE), at its own relaxed structure and not DFT's", "program": "UPET 0.3.1; MACE 0.3.16; ASE 3.30", "calculation": "a look by learned potentials", "values": {"volume": 9.49}, "minus_measured": {"volume": 0.41}, "vCPU_hours": 0.54, "longest_run": "The learned potentials MACE-MPA-0, PET-MAD, PET-OMat and PET-OMATPES, relaxation in each (24 atoms): 55 s on 4 vCPUs (AMD EPYC)", "time_is_shared_with": ["PET-MAD", "PET-OMATPES", "MACE-MPA-0"]}, {"method": "PET-OMATPES (a learned potential that was trained on r²SCAN), at its own relaxed structure and not DFT's", "program": "UPET 0.3.1; MACE 0.3.16; ASE 3.30", "calculation": "a look by learned potentials", "values": {"volume": 8.47}, "minus_measured": {"volume": -0.61}, "vCPU_hours": 0.54, "longest_run": "The learned potentials MACE-MPA-0, PET-MAD, PET-OMat and PET-OMATPES, relaxation in each (24 atoms): 55 s on 4 vCPUs (AMD EPYC)", "time_is_shared_with": ["PET-MAD", "PET-OMat", "MACE-MPA-0"]}], "the local density approximation": [{"method": "LDA", "program": "our DFT code", "values": {"volume": 7.94, "a": 3.422, "c": 4.067}, "minus_measured": {"volume": -1.14, "a": -0.124, "c": -0.267}, "volume_above_measured_percent": -12.6, "vCPU_hours": 0.016, "longest_run": "Our DFT code, LDA relaxation (6 atoms, 192 k-points, 9 steps): 4 s on 4 vCPUs (AMD EPYC)"}], "GGAs": [{"method": "AM05", "program": "VASP 6.6.1", "values": {"volume": 9.65, "a": 3.556, "c": 4.579}, "minus_measured": {"volume": 0.57, "a": 0.01, "c": 0.245}, "volume_above_measured_percent": 6.2}, {"method": "BLYP", "program": "our DFT code", "values": {"volume": 10.69, "a": 3.584, "c": 4.992}, "minus_measured": {"volume": 1.61, "a": 0.038, "c": 0.658}, "volume_above_measured_percent": 17.7, "vCPU_hours": 0.019, "longest_run": "Our DFT code, BLYP relaxation (6 atoms, 192 k-points, 12 steps): 4 s on 4 vCPUs (AMD EPYC)"}, {"method": "PBE", "program": "VASP 6.6.1", "values": {"volume": 9.77, "a": 3.569, "c": 4.6}, "minus_measured": {"volume": 0.69, "a": 0.023, "c": 0.266}, "volume_above_measured_percent": 7.5}, {"method": "PBE", "program": "our DFT code", "values": {"volume": 9.76, "a": 3.568, "c": 4.6}, "minus_measured": {"volume": 0.68, "a": 0.022, "c": 0.266}, "volume_above_measured_percent": 7.4, "vCPU_hours": 0.028, "longest_run": "Our DFT code, PBE relaxation (6 atoms, 192 k-points, 11 steps): 14 s on 4 vCPUs (Intel Xeon)"}, {"method": "PBEsol", "program": "our DFT code", "values": {"volume": 8.84, "a": 3.518, "c": 4.285}, "minus_measured": {"volume": -0.24, "a": -0.028, "c": -0.049}, "volume_above_measured_percent": -2.7, "vCPU_hours": 0.014, "longest_run": "Our DFT code, PBEsol single point (6 atoms, 192 k-points, spin-polarised): 3 s on 4 vCPUs (AMD EPYC)"}, {"method": "PBEsol", "program": "VASP 6.6.1", "values": {"volume": 8.86, "a": 3.52, "c": 4.288}, "minus_measured": {"volume": -0.22, "a": -0.026, "c": -0.046}, "volume_above_measured_percent": -2.5}, {"method": "revPBE", "program": "our DFT code", "caution": "Some of these results are doubtful; see the notes after them.", "values": {"volume": 12.14, "a": 3.645, "c": 5.48}, "minus_measured": {"volume": 3.06, "a": 0.099, "c": 1.146}, "volume_above_measured_percent": 33.6, "vCPU_hours": 0.02, "longest_run": "Our DFT code, revPBE relaxation (6 atoms, 192 k-points, 15 steps): 5 s on 4 vCPUs (AMD EPYC)", "notes_on_the_results": {"notes": ["Its relaxation moved far from the starting structure, so its bonding may differ from the real crystal's.", "Its layers, chains or molecules are all but unbound in this functional, so its volume probably depends on where the relaxation stopped."]}}, {"method": "RPBE", "program": "our DFT code", "caution": "Some of these results are doubtful; see the notes after them.", "values": {"volume": 11.92, "a": 3.653, "c": 5.358}, "minus_measured": {"volume": 2.84, "a": 0.107, "c": 1.024}, "volume_above_measured_percent": 31.2, "vCPU_hours": 0.033, "longest_run": "Our DFT code, RPBE relaxation (6 atoms, 192 k-points, 14 steps): 18 s on 4 vCPUs (Intel Xeon)", "notes_on_the_results": {"notes": ["Its relaxation moved far from the starting structure, so its bonding may differ from the real crystal's.", "Its layers, chains or molecules are all but unbound in this functional, so its volume probably depends on where the relaxation stopped."]}}], "GGAs with dispersion forces": [{"method": "BEEF-vdW", "program": "VASP 6.6.1", "values": {"volume": 10.11, "a": 3.586, "c": 4.717}, "minus_measured": {"volume": 1.03, "a": 0.04, "c": 0.383}, "volume_above_measured_percent": 11.3}, {"method": "optB86b-vdW", "program": "VASP 6.6.1", "values": {"volume": 8.89, "a": 3.536, "c": 4.268}, "minus_measured": {"volume": -0.19, "a": -0.01, "c": -0.066}, "volume_above_measured_percent": -2.1}, {"method": "optB88-vdW", "program": "VASP 6.6.1", "values": {"volume": 8.87, "a": 3.527, "c": 4.278}, "minus_measured": {"volume": -0.21, "a": -0.019, "c": -0.056}, "volume_above_measured_percent": -2.4}, {"method": "PBE+D3", "program": "our DFT code", "values": {"volume": 8.42, "a": 3.512, "c": 4.095}, "minus_measured": {"volume": -0.66, "a": -0.034, "c": -0.239}, "volume_above_measured_percent": -7.3, "vCPU_hours": 0.032, "longest_run": "Our DFT code, PBE+D3 relaxation (6 atoms, 192 k-points, 8 steps): 12 s on 4 vCPUs (Intel Xeon)"}, {"method": "rev-vdW-DF2", "program": "VASP 6.6.1", "values": {"volume": 9.02, "a": 3.535, "c": 4.33}, "minus_measured": {"volume": -0.06, "a": -0.011, "c": -0.004}, "volume_above_measured_percent": -0.7}, {"method": "revPBE+D3", "program": "our DFT code", "values": {"volume": 8.07, "a": 3.54, "c": 3.863}, "minus_measured": {"volume": -1.01, "a": -0.006, "c": -0.471}, "volume_above_measured_percent": -11.2, "vCPU_hours": 0.02, "longest_run": "Our DFT code, revPBE+D3 relaxation (6 atoms, 192 k-points, 9 steps): 4 s on 4 vCPUs (AMD EPYC)"}, {"method": "rVV10", "program": "VASP 6.6.1", "values": {"volume": 8.81, "a": 3.529, "c": 4.243}, "minus_measured": {"volume": -0.27, "a": -0.017, "c": -0.091}, "volume_above_measured_percent": -3.0}, {"method": "vdW-DF-cx", "program": "VASP 6.6.1", "values": {"volume": 9.17, "a": 3.568, "c": 4.321}, "minus_measured": {"volume": 0.09, "a": 0.022, "c": -0.013}, "volume_above_measured_percent": 0.9}, {"method": "vdW-DF2", "program": "VASP 6.6.1", "values": {"volume": 9.43, "a": 3.557, "c": 4.47}, "minus_measured": {"volume": 0.35, "a": 0.011, "c": 0.136}, "volume_above_measured_percent": 3.8}, {"method": "vdW-DF3-opt2", "program": "VASP 6.6.1", "values": {"volume": 8.82, "a": 3.518, "c": 4.273}, "minus_measured": {"volume": -0.26, "a": -0.028, "c": -0.061}, "volume_above_measured_percent": -2.9}], "meta-GGAs": [{"method": "LAK", "program": "VASP 6.6.1", "values": {"volume": 8.74, "a": 3.522, "c": 4.229}, "minus_measured": {"volume": -0.34, "a": -0.024, "c": -0.105}, "volume_above_measured_percent": -3.7}, {"method": "MS2", "program": "VASP 6.6.1", "values": {"volume": 8.92, "a": 3.514, "c": 4.336}, "minus_measured": {"volume": -0.16, "a": -0.032, "c": 0.002}, "volume_above_measured_percent": -1.8}, {"method": "r²SCAN", "program": "our DFT code", "values": {"volume": 8.79, "a": 3.51, "c": 4.28}, "minus_measured": {"volume": -0.29, "a": -0.036, "c": -0.054}, "volume_above_measured_percent": -3.2, "vCPU_hours": 0.017, "longest_run": "Our DFT code, r²SCAN relaxation (6 atoms, 192 k-points, 9 steps): 4 s on 4 vCPUs (AMD EPYC)"}, {"method": "r²SCAN", "program": "VASP 6.6.1", "values": {"volume": 8.85, "a": 3.521, "c": 4.282}, "minus_measured": {"volume": -0.23, "a": -0.025, "c": -0.052}, "volume_above_measured_percent": -2.6}, {"method": "r²SCAN", "program": "ABINIT 10.8.3", "values": {"volume": 8.83, "a": 3.518, "c": 4.28}, "minus_measured": {"volume": -0.25, "a": -0.028, "c": -0.054}, "volume_above_measured_percent": -2.8}, {"method": "r²SCAN+D3", "program": "our DFT code", "values": {"volume": 8.34, "a": 3.486, "c": 4.116}, "minus_measured": {"volume": -0.74, "a": -0.06, "c": -0.218}, "volume_above_measured_percent": -8.2, "vCPU_hours": 0.018, "longest_run": "Our DFT code, r²SCAN+D3 relaxation (6 atoms, 192 k-points, 9 steps): 4 s on 4 vCPUs (AMD EPYC)"}, {"method": "r²SCAN+D4", "program": "our DFT code", "values": {"volume": 8.59, "a": 3.501, "c": 4.206}, "minus_measured": {"volume": -0.49, "a": -0.045, "c": -0.128}, "volume_above_measured_percent": -5.4, "vCPU_hours": 0.017, "longest_run": "Our DFT code, r²SCAN+D4 relaxation (6 atoms, 192 k-points, 7 steps): 4 s on 4 vCPUs (AMD EPYC)"}, {"method": "r²SCAN+rVV10", "program": "our DFT code", "values": {"volume": 8.5, "a": 3.497, "c": 4.17}, "minus_measured": {"volume": -0.58, "a": -0.049, "c": -0.164}, "volume_above_measured_percent": -6.4, "vCPU_hours": 0.03, "longest_run": "Our DFT code, r²SCAN+rVV10 relaxation (6 atoms, 192 k-points, 9 steps): 16 s on 4 vCPUs (Intel Xeon)"}, {"method": "SCAN", "program": "VASP 6.6.1", "values": {"volume": 8.66, "a": 3.503, "c": 4.236}, "minus_measured": {"volume": -0.42, "a": -0.043, "c": -0.098}, "volume_above_measured_percent": -4.6}], "hybrid functionals": [{"method": "B3LYP", "program": "our DFT code", "values": {"volume": 9.93, "a": 3.534, "c": 4.772}, "minus_measured": {"volume": 0.85, "a": -0.012, "c": 0.438}, "volume_above_measured_percent": 9.3, "vCPU_hours": 0.098, "longest_run": "Our DFT code, B3LYP relaxation (6 atoms, 64 k-points, 10 steps): 10 s on 16 vCPUs (AMD EPYC)"}, {"method": "HSE06", "program": "our DFT code", "values": {"volume": 9.45, "a": 3.525, "c": 4.564}, "minus_measured": {"volume": 0.37, "a": -0.021, "c": 0.23}, "volume_above_measured_percent": 4.1, "vCPU_hours": 0.14, "longest_run": "Our DFT code, HSE06 relaxation (6 atoms, 64 k-points, 9 steps): 11 s on 16 vCPUs (AMD EPYC)"}, {"method": "HSE06", "program": "VASP 6.6.1", "values": {"volume": 9.48, "a": 3.527, "c": 4.573}, "minus_measured": {"volume": 0.4, "a": -0.019, "c": 0.239}, "volume_above_measured_percent": 4.4}, {"method": "HSE06+D3", "program": "our DFT code", "values": {"volume": 8.17, "a": 3.468, "c": 4.075}, "minus_measured": {"volume": -0.91, "a": -0.078, "c": -0.259}, "volume_above_measured_percent": -10.1, "vCPU_hours": 0.11, "longest_run": "Our DFT code, r²SCAN+rVV10 relaxation (6 atoms, 192 k-points, 9 steps): 16 s on 4 vCPUs (Intel Xeon)"}, {"method": "HSEsol", "program": "our DFT code", "values": {"volume": 8.78, "a": 3.487, "c": 4.331}, "minus_measured": {"volume": -0.3, "a": -0.059, "c": -0.003}, "volume_above_measured_percent": -3.3, "vCPU_hours": 0.15, "longest_run": "Our DFT code, HSEsol relaxation (6 atoms, 64 k-points, 7 steps): 22 s on 16 vCPUs (Intel Xeon)"}, {"method": "PBE0", "program": "our DFT code", "values": {"volume": 9.43, "a": 3.524, "c": 4.556}, "minus_measured": {"volume": 0.35, "a": -0.022, "c": 0.222}, "volume_above_measured_percent": 3.8, "vCPU_hours": 0.15, "longest_run": "Our DFT code, PBE0 relaxation (6 atoms, 64 k-points, 9 steps): 15 s on 16 vCPUs (AMD EPYC)"}, {"method": "r²SCAN0", "program": "our DFT code", "values": {"volume": 8.72, "a": 3.486, "c": 4.306}, "minus_measured": {"volume": -0.36, "a": -0.06, "c": -0.028}, "volume_above_measured_percent": -4.0, "vCPU_hours": 0.12, "longest_run": "Our DFT code, r²SCAN0 relaxation (6 atoms, 64 k-points, 6 steps): 15 s on 16 vCPUs (Intel Xeon)"}, {"method": "r²SCANh", "program": "our DFT code", "values": {"volume": 8.76, "a": 3.5, "c": 4.292}, "minus_measured": {"volume": -0.32, "a": -0.046, "c": -0.042}, "volume_above_measured_percent": -3.5, "vCPU_hours": 0.093, "longest_run": "Our DFT code, r²SCANh relaxation (6 atoms, 64 k-points, 7 steps): 11 s on 16 vCPUs (Intel Xeon)"}]}, "without_a_value": [{"methods": ["revTPSS in VASP"], "why": "Our set-up doesn't run it."}, {"methods": ["r²SCAN-L in VASP"], "why": "Our set-up doesn't run it."}, {"methods": ["OFR2 in VASP"], "why": "Our set-up doesn't run it."}]}